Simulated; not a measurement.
{"formula": "AgTe", "space_group": "Pnma", "property": "cell", "units": {"volume": "Å³ per atom", "a": "Å", "b": "Å", "c": "Å"}, "notes": ["The measured volume is a single paper's, mostly at room temperature, and other papers' can differ from it by 1 or 2%.", "A calculated cell leaves out zero-point and thermal expansion, unless its method names them.", "The starting structure is a measured one from the Crystallography Open Database, with 32 atoms in the primitive cell.", "A method without structure_from relaxed the crystal itself. Its time sums all of its runs on this crystal, with any search of magnetic orders. A method with structure_from starts from that ground state, whose runs its time leaves out, and so does one with relaxed_again_from, which then relaxes the crystal by its own method. Runs on elements and free atoms, which many crystals share, are mostly left out too. Machines differ, so like runs' times can differ severalfold. K-points are counted before symmetry."], "caution": "Some of these results are doubtful; see the notes after them.", "measured": [{"quantity": "volume", "value": 25.74, "conditions": "at an unlisted temperature", "source": "Bindi et al., American Mineralogist 89, 1043, 2004; COD 9003495"}, {"quantity": "a", "value": 20.1, "conditions": "at an unlisted temperature", "source": "Bindi et al., American Mineralogist 89, 1043, 2004; COD 9003495"}, {"quantity": "b", "value": 8.882, "conditions": "at an unlisted temperature", "source": "Bindi et al., American Mineralogist 89, 1043, 2004; COD 9003495"}, {"quantity": "c", "value": 4.614, "conditions": "at an unlisted temperature", "source": "Bindi et al., American Mineralogist 89, 1043, 2004; COD 9003495"}], "calculated": {"the local density approximation": [{"method": "LDA", "program": "our DFT code", "caution": "Some of these results are doubtful; see the notes after them.", "values": {"volume": 24.47, "a": 19.35, "b": 8.778, "c": 4.61}, "minus_measured": {"volume": -1.27, "a": -0.75, "b": -0.104, "c": -0.004}, "volume_above_measured_percent": -4.9, "vCPU_hours": 0.91, "longest_run": "Our DFT code, LDA single point (32 atoms, 12 k-points, spin-polarised): 76 s on 4 vCPUs (Intel Xeon)"}], "GGAs": [{"method": "AM05", "program": "VASP 6.6.1", "values": {"volume": 25.28, "a": 19.708, "b": 8.847, "c": 4.64}, "minus_measured": {"volume": -0.46, "a": -0.392, "b": -0.035, "c": 0.026}, "volume_above_measured_percent": -1.8}, {"method": "BLYP", "program": "our DFT code", "caution": "Some of these results are doubtful; see the notes after them.", "values": {"volume": 34.3}, "minus_measured": {"volume": 8.56}, "volume_above_measured_percent": 33.2, "vCPU_hours": 1.7, "longest_run": "Our DFT code, BLYP single point with band energies (32 atoms, 48 k-points, bands at 65 k-points): 1.9 min on 16 vCPUs (Intel Xeon)"}, {"method": "PBE", "program": "VASP 6.6.1", "values": {"volume": 27.32, "a": 20.195, "b": 8.97, "c": 4.827}, "minus_measured": {"volume": 1.58, "a": 0.095, "b": 0.088, "c": 0.213}, "volume_above_measured_percent": 6.1}, {"method": "PBE", "program": "our DFT code", "values": {"volume": 27.28, "a": 20.117, "b": 8.97, "c": 4.837}, "minus_measured": {"volume": 1.54, "a": 0.017, "b": 0.088, "c": 0.223}, "volume_above_measured_percent": 6.0, "vCPU_hours": 1.0, "longest_run": "Our DFT code, PBE single point (32 atoms, 12 k-points, spin-polarised): 75 s on 4 vCPUs (Intel Xeon)"}, {"method": "PBEsol", "program": "our DFT code", "values": {"volume": 25.12, "a": 19.543, "b": 8.862, "c": 4.642}, "minus_measured": {"volume": -0.62, "a": -0.557, "b": -0.02, "c": 0.028}, "volume_above_measured_percent": -2.4, "vCPU_hours": 0.94, "longest_run": "Our DFT code, PBEsol single point (32 atoms, 12 k-points, spin-polarised): 77 s on 4 vCPUs (Intel Xeon)"}, {"method": "PBEsol", "program": "VASP 6.6.1", "values": {"volume": 25.0, "a": 19.676, "b": 8.854, "c": 4.592}, "minus_measured": {"volume": -0.74, "a": -0.424, "b": -0.028, "c": -0.022}, "volume_above_measured_percent": -2.9}, {"method": "revPBE", "program": "our DFT code", "caution": "Some of these results are doubtful; see the notes after them.", "values": {"volume": 28.56, "a": 20.526, "b": 9.004, "c": 4.945}, "minus_measured": {"volume": 2.82, "a": 0.426, "b": 0.122, "c": 0.331}, "volume_above_measured_percent": 11.0, "vCPU_hours": 0.8, "longest_run": "Our DFT code, revPBE single point (32 atoms, 12 k-points, spin-polarised): 69 s on 4 vCPUs (Intel Xeon)"}, {"method": "RPBE", "program": "our DFT code", "caution": "Some of these results are doubtful; see the notes after them.", "values": {"volume": 29.16, "a": 20.712, "b": 9.026, "c": 4.991}, "minus_measured": {"volume": 3.42, "a": 0.612, "b": 0.144, "c": 0.377}, "volume_above_measured_percent": 13.3, "vCPU_hours": 0.94, "longest_run": "Our DFT code, RPBE single point (32 atoms, 40 k-points): 81 s on 4 vCPUs (Intel Xeon)"}], "GGAs with dispersion forces": [{"method": "BEEF-vdW", "program": "VASP 6.6.1", "values": {"volume": 28.45, "a": 20.576, "b": 9.04, "c": 4.895}, "minus_measured": {"volume": 2.71, "a": 0.476, "b": 0.158, "c": 0.281}, "volume_above_measured_percent": 10.5}, {"method": "optB86b-vdW", "program": "VASP 6.6.1", "values": {"volume": 25.79, "a": 19.959, "b": 8.932, "c": 4.63}, "minus_measured": {"volume": 0.05, "a": -0.141, "b": 0.05, "c": 0.016}, "volume_above_measured_percent": 0.2}, {"method": "optB88-vdW", "program": "VASP 6.6.1", "caution": "Some of these results are doubtful; see the notes after them.", "values": {"volume": 26.93, "a": 20.128, "b": 8.999, "c": 4.757}, "minus_measured": {"volume": 1.19, "a": 0.028, "b": 0.117, "c": 0.143}, "volume_above_measured_percent": 4.6}, {"method": "PBE+D3", "program": "our DFT code", "values": {"volume": 24.71, "a": 19.96, "b": 8.83, "c": 4.486}, "minus_measured": {"volume": -1.03, "a": -0.14, "b": -0.052, "c": -0.128}, "volume_above_measured_percent": -4.0, "vCPU_hours": 1.0, "longest_run": "Our DFT code, PBE+D3 single point (32 atoms, 12 k-points, spin-polarised): 77 s on 4 vCPUs (Intel Xeon)"}, {"method": "rev-vdW-DF2", "program": "VASP 6.6.1", "values": {"volume": 26.13, "a": 19.937, "b": 8.953, "c": 4.684}, "minus_measured": {"volume": 0.39, "a": -0.163, "b": 0.071, "c": 0.07}, "volume_above_measured_percent": 1.5}, {"method": "revPBE+D3", "program": "our DFT code", "values": {"volume": 23.76, "a": 19.971, "b": 8.782, "c": 4.334}, "minus_measured": {"volume": -1.98, "a": -0.129, "b": -0.1, "c": -0.28}, "volume_above_measured_percent": -7.7, "vCPU_hours": 1.0, "longest_run": "Our DFT code, revPBE+D3 single point (32 atoms, 56 k-points): 74 s on 4 vCPUs (Intel Xeon)"}, {"method": "rVV10", "program": "VASP 6.6.1", "caution": "Some of these results are doubtful; see the notes after them.", "values": {"volume": 27.74, "a": 20.332, "b": 9.079, "c": 4.809}, "minus_measured": {"volume": 2.0, "a": 0.232, "b": 0.197, "c": 0.195}, "volume_above_measured_percent": 7.8}, {"method": "vdW-DF-cx", "program": "VASP 6.6.1", "values": {"volume": 24.86, "a": 19.994, "b": 8.85, "c": 4.495}, "minus_measured": {"volume": -0.88, "a": -0.106, "b": -0.032, "c": -0.119}, "volume_above_measured_percent": -3.4}, {"method": "vdW-DF2", "program": "VASP 6.6.1", "caution": "Some of these results are doubtful; see the notes after them.", "values": {"volume": 31.84}, "minus_measured": {"volume": 6.1}, "volume_above_measured_percent": 23.7}, {"method": "vdW-DF3-opt2", "program": "VASP 6.6.1", "values": {"volume": 25.83, "a": 19.91, "b": 8.936, "c": 4.645}, "minus_measured": {"volume": 0.09, "a": -0.19, "b": 0.054, "c": 0.031}, "volume_above_measured_percent": 0.3}], "meta-GGAs": [{"method": "LAK", "program": "VASP 6.6.1", "caution": "Some of these results are doubtful; see the notes after them.", "values": {"volume": 30.31, "a": 21.25, "b": 9.079, "c": 5.028}, "minus_measured": {"volume": 4.57, "a": 1.15, "b": 0.197, "c": 0.414}, "volume_above_measured_percent": 17.7}, {"method": "MS2", "program": "VASP 6.6.1", "values": {"volume": 24.82, "a": 19.833, "b": 8.823, "c": 4.539}, "minus_measured": {"volume": -0.92, "a": -0.267, "b": -0.059, "c": -0.075}, "volume_above_measured_percent": -3.6}, {"method": "OFR2", "program": "VASP 6.6.1", "values": {"volume": 25.65, "a": 19.754, "b": 8.892, "c": 4.673}, "minus_measured": {"volume": -0.09, "a": -0.346, "b": 0.01, "c": 0.059}, "volume_above_measured_percent": -0.3}, {"method": "revTPSS", "program": "VASP 6.6.1", "caution": "Some of these results are doubtful; see the notes after them.", "values": {"volume": 24.53, "a": 20.125, "b": 8.798, "c": 4.434}, "minus_measured": {"volume": -1.21, "a": 0.025, "b": -0.084, "c": -0.18}, "volume_above_measured_percent": -4.7}, {"method": "r²SCAN", "program": "our DFT code", "values": {"volume": 26.81, "a": 20.059, "b": 8.972, "c": 4.766}, "minus_measured": {"volume": 1.07, "a": -0.041, "b": 0.09, "c": 0.152}, "volume_above_measured_percent": 4.1, "vCPU_hours": 1.1, "longest_run": "Our DFT code, r²SCAN relaxation (32 atoms, 24 k-points, 9 steps): 1.8 min on 16 vCPUs (Intel Xeon)"}, {"method": "r²SCAN", "program": "VASP 6.6.1", "values": {"volume": 26.83, "a": 20.074, "b": 8.988, "c": 4.759}, "minus_measured": {"volume": 1.09, "a": -0.026, "b": 0.106, "c": 0.145}, "volume_above_measured_percent": 4.2}, {"method": "r²SCAN", "program": "ABINIT 10.8.3", "values": {"volume": 26.8, "a": 20.045, "b": 8.989, "c": 4.759}, "minus_measured": {"volume": 1.06, "a": -0.055, "b": 0.107, "c": 0.145}, "volume_above_measured_percent": 4.1}, {"method": "r²SCAN+D3", "program": "our DFT code", "values": {"volume": 25.8, "a": 19.878, "b": 8.932, "c": 4.651}, "minus_measured": {"volume": 0.06, "a": -0.222, "b": 0.05, "c": 0.037}, "volume_above_measured_percent": 0.2, "vCPU_hours": 1.3, "longest_run": "Our DFT code, r²SCAN+D3 single point (32 atoms, 12 k-points, spin-polarised): 93 s on 4 vCPUs (Intel Xeon)"}, {"method": "r²SCAN+D4", "program": "our DFT code", "values": {"volume": 26.12, "a": 19.93, "b": 8.943, "c": 4.69}, "minus_measured": {"volume": 0.38, "a": -0.17, "b": 0.061, "c": 0.076}, "volume_above_measured_percent": 1.5, "vCPU_hours": 1.1, "longest_run": "Our DFT code, r²SCAN+D4 relaxation (32 atoms, 24 k-points, 8 steps): 89 s on 16 vCPUs (Intel Xeon)"}, {"method": "r²SCAN+rVV10", "program": "our DFT code", "values": {"volume": 25.88, "a": 19.889, "b": 8.942, "c": 4.656}, "minus_measured": {"volume": 0.14, "a": -0.211, "b": 0.06, "c": 0.042}, "volume_above_measured_percent": 0.5, "vCPU_hours": 1.3, "longest_run": "Our DFT code, r²SCAN+rVV10 relaxation (32 atoms, 24 k-points, 9 steps): 2.1 min on 16 vCPUs (Intel Xeon)"}, {"method": "r²SCAN-L", "program": "VASP 6.6.1", "values": {"volume": 27.17, "a": 20.286, "b": 8.991, "c": 4.768}, "minus_measured": {"volume": 1.43, "a": 0.186, "b": 0.109, "c": 0.154}, "volume_above_measured_percent": 5.6}, {"method": "SCAN", "program": "VASP 6.6.1", "caution": "Some of these results are doubtful; see the notes after them.", "values": {"volume": 26.03, "a": 19.855, "b": 8.888, "c": 4.721}, "minus_measured": {"volume": 0.29, "a": -0.245, "b": 0.006, "c": 0.107}, "volume_above_measured_percent": 1.1}], "hybrid functionals": [{"method": "B3LYP", "program": "our DFT code", "caution": "Some of these results are doubtful; see the notes after them.", "values": {"volume": 33.14}, "minus_measured": {"volume": 7.4}, "volume_above_measured_percent": 28.7, "vCPU_hours": 13, "longest_run": "Our DFT code, B3LYP relaxation (32 atoms, 4 k-points, 13 steps): 8.2 min on 16 vCPUs (Intel Xeon)"}, {"method": "HSE06", "program": "our DFT code", "values": {"volume": 26.88, "a": 20.317, "b": 8.916, "c": 4.749}, "minus_measured": {"volume": 1.14, "a": 0.217, "b": 0.034, "c": 0.135}, "volume_above_measured_percent": 4.4, "vCPU_hours": 7.9, "longest_run": "Our DFT code, HSE06 relaxation (32 atoms, 4 k-points, 8 steps): 4.8 min on 16 vCPUs (Intel Xeon)"}, {"method": "HSE06+D3", "program": "our DFT code", "values": {"volume": 24.2, "a": 19.815, "b": 8.767, "c": 4.457}, "minus_measured": {"volume": -1.54, "a": -0.285, "b": -0.115, "c": -0.157}, "volume_above_measured_percent": -6.0, "vCPU_hours": 13, "longest_run": "Our DFT code, HSE06+D3 single point (32 atoms, 6 k-points, spin-polarised): 6.8 min on 32 vCPUs (AMD EPYC)"}, {"method": "HSEsol", "program": "our DFT code", "values": {"volume": 25.43, "a": 19.842, "b": 8.839, "c": 4.64}, "minus_measured": {"volume": -0.31, "a": -0.258, "b": -0.043, "c": 0.026}, "volume_above_measured_percent": -1.2, "vCPU_hours": 24, "longest_run": "Our DFT code, HSEsol relaxation (32 atoms, 4 k-points, 8 steps): 26 min on 16 vCPUs (Intel Xeon)"}, {"method": "PBE0", "program": "our DFT code", "values": {"volume": 26.86, "a": 20.36, "b": 8.914, "c": 4.735}, "minus_measured": {"volume": 1.12, "a": 0.26, "b": 0.032, "c": 0.121}, "volume_above_measured_percent": 4.3, "vCPU_hours": 12, "longest_run": "Our DFT code, PBE0 relaxation (32 atoms, 4 k-points, 8 steps): 5.4 min on 16 vCPUs (Intel Xeon)"}, {"method": "r²SCAN0", "program": "our DFT code", "values": {"volume": 26.8, "a": 20.345, "b": 8.951, "c": 4.71}, "minus_measured": {"volume": 1.06, "a": 0.245, "b": 0.069, "c": 0.096}, "volume_above_measured_percent": 4.1, "vCPU_hours": 13, "longest_run": "Our DFT code, r²SCAN0 single point (32 atoms, 4 k-points, spin-polarised): 7.4 min on 32 vCPUs (AMD EPYC)"}, {"method": "r²SCANh", "program": "our DFT code", "values": {"volume": 26.8, "a": 20.161, "b": 8.958, "c": 4.749}, "minus_measured": {"volume": 1.06, "a": 0.061, "b": 0.076, "c": 0.135}, "volume_above_measured_percent": 4.1, "vCPU_hours": 13, "longest_run": "Our DFT code, r²SCANh relaxation (32 atoms, 4 k-points, 7 steps): 6.4 min on 16 vCPUs (Intel Xeon)"}]}, "without_a_value": [{"methods": ["HSE06 in VASP"], "why": "It gave no result. The cell is over our size limit for HSE06 in VASP, which counts its volume, electrons and k-points."}], "notes_on_the_results": {"notes_on_several_methods": [{"methods": ["LDA", "BLYP", "revPBE", "RPBE", "optB88-vdW", "rVV10", "vdW-DF2", "LAK", "revTPSS", "SCAN", "B3LYP"], "note": "Its relaxation moved far from the starting structure, so its bonding may differ from the real crystal's."}]}}